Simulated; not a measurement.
{"formula": "Nb", "space_group": "Im-3m", "property": "thermal expansion", "units": {"linear thermal expansion": "10⁻⁶/K"}, "notes": ["The starting structure is a measured one from the Crystallography Open Database, with 1 atom in the primitive cell.", "A method without structure_from relaxed the crystal itself. Its time sums all of its runs on this crystal, with any search of magnetic orders. A method with structure_from starts from that ground state, whose runs its time leaves out, and so does one with relaxed_again_from, which then relaxes the crystal by its own method. Runs on elements and free atoms, which many crystals share, are mostly left out too. Machines differ, so like runs' times can differ severalfold. K-points are counted before symmetry."], "notes_on_several_methods": [{"methods": "all", "note": "This first-order formula was chosen here over the full quasi-harmonic one because it matched measured expansions better, and this crystal may have been among those compared."}], "measured": [{"quantity": "linear thermal expansion", "value": 7, "conditions": "at 293 K, from a compilation of the literature", "source": "assessed by Corruccini and Gniewek, NBS Monograph 29, 1961"}], "calculated": {"learned potentials": [{"method": "PET-MAD, quasi-harmonic to first order, on a structure that the potential relaxed and DFT didn't, at 300 K", "program": "the learned potential PET-MAD", "relaxed_again_from": "r²SCAN", "calculation": "quasi-harmonic phonons in a learned potential", "values": {"linear thermal expansion": 7.15}, "minus_measured": {"linear thermal expansion": 0.15}, "vCPU_hours": 0.047, "longest_run": "The learned potential PET-MAD, relaxation, and quasi-harmonic phonons in supercells (1-atom unit cell): 30 s on 4 vCPUs (AMD EPYC)"}, {"method": "PET-OMAD, quasi-harmonic to first order, on a structure that the potential relaxed and DFT didn't, at 300 K", "program": "the learned potential PET-OMAD", "relaxed_again_from": "r²SCAN", "calculation": "quasi-harmonic phonons in a learned potential", "values": {"linear thermal expansion": 8.32}, "minus_measured": {"linear thermal expansion": 1.32}, "vCPU_hours": 0.037, "longest_run": "The learned potential PET-OMAD, relaxation, and quasi-harmonic phonons in supercells (1-atom unit cell): 23 s on 4 vCPUs (AMD EPYC)"}, {"method": "PET-OMat, quasi-harmonic to first order, on a structure that the potential relaxed and DFT didn't, at 300 K", "program": "the learned potential PET-OMat", "relaxed_again_from": "r²SCAN", "calculation": "quasi-harmonic phonons in a learned potential", "values": {"linear thermal expansion": 10.3}, "minus_measured": {"linear thermal expansion": 3.3}, "vCPU_hours": 0.038, "longest_run": "The learned potential PET-OMat, relaxation, and quasi-harmonic phonons in supercells (1-atom unit cell): 24 s on 4 vCPUs (AMD EPYC)"}], "GGAs": [{"method": "PBEsol, quasi-harmonic to first order, at 300 K, on the crystal relaxed again in that", "program": "The DFT code; the learned potential PET-OMAD; the learned potential PET-MAD; the learned potential PET-OMat", "relaxed_again_from": "r²SCAN", "calculation": "quasi-harmonic phonons", "notes": ["Learned potentials only chose its wavevectors and screened its stability."], "values": {"linear thermal expansion": 7.59}, "minus_measured": {"linear thermal expansion": 0.59}, "vCPU_hours": 0.27, "longest_run": "PBEsol single point (6 atoms, 288 k-points): 14 s on 4 vCPUs (Intel Xeon)"}], "meta-GGAs": [{"method": "r²SCAN, quasi-harmonic to first order, at 300 K", "program": "The DFT code; the learned potential PET-OMAD; the learned potential PET-MAD; the learned potential PET-OMat", "structure_from": "r²SCAN", "calculation": "quasi-harmonic phonons", "notes": ["Learned potentials only chose its wavevectors and screened its stability."], "values": {"linear thermal expansion": 8.09}, "minus_measured": {"linear thermal expansion": 1.09}, "vCPU_hours": 0.59, "longest_run": "r²SCAN single point (6 atoms, 288 k-points): 37 s on 4 vCPUs (Intel Xeon)"}]}}